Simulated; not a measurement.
{"formula": "MnCl2", "space_group": "R-3m", "property": "magnetic order and moments", "units": {}, "notes": ["A real order can be non-collinear, or repeat over a longer distance than any of the few arrangements that are calculated.", "A calculated order is given here only by its sort, so an antiferromagnetic one may have another pattern than the measured one.", "The starting structure is a calculated one from the Alexandria database, with 3 atoms in the primitive cell.", "The ground states with a U are in r²SCAN+U+rVV10 (U = 1.7 eV on Mn) and PBE+U (U = 3.9 eV on Mn).", "Each ground state has the lowest of a few collinear magnetic orders, which needn't be the real crystal's.", "A method without structure_from relaxed the crystal itself. Its time sums all of its runs on this crystal, with any search of magnetic orders. A method with structure_from starts from that ground state, whose runs its time leaves out, and so does one with relaxed_again_from, which then relaxes the crystal by its own method. Runs on elements and free atoms, which many crystals share, are mostly left out too. Machines differ, so like runs' times can differ severalfold. K-points are counted before symmetry."], "caution": "Some of these results are doubtful; see the notes after them.", "measured": [{"quantity": "magnetic order", "value": "antiferromagnetic", "conditions": "in a pattern not fully determined, by neutron diffraction, on a single crystal, at low temperature", "source": "quoted by McGuire, arXiv:1704.08225, 2017"}], "calculated": {"the local density approximation": [{"method": "LDA, among collinear orders", "program": "our DFT code", "values": {"magnetic order": "antiferromagnetic"}, "vCPU_hours": 0.78, "longest_run": "Our DFT code, LDA relaxation (6 atoms, 80 k-points, spin-polarised, 8 steps): 66 s on 4 vCPUs (Intel Xeon)"}], "GGAs": [{"method": "AM05, among collinear orders", "program": "VASP 6.6.1", "caution": "Some of these results are doubtful; see the notes after them.", "values": {"magnetic order": "antiferromagnetic"}, "notes_on_the_results": {"notes": ["Its relaxation moved far from the starting structure, so its bonding may differ from the real crystal's."]}}, {"method": "BLYP, among collinear orders", "program": "our DFT code", "caution": "Some of these results are doubtful; see the notes after them.", "values": {"magnetic order": "antiferromagnetic"}, "vCPU_hours": 0.72, "longest_run": "Our DFT code, BLYP relaxation, unconverged (3 atoms, 108 k-points, spin-polarised, 31 steps): 2.0 min on 4 vCPUs (Intel Xeon)", "notes_on_the_results": {"notes": ["Its relaxation moved far from the starting structure, so its bonding may differ from the real crystal's.", "By our own fit to the orders' energies, the Mn–Mn pairs at 3.80 Å favour opposed spins, yet this order has 1/3 of them parallel. So a non-collinear order, which this search leaves out, may be lower."]}}, {"method": "PBE, among collinear orders", "program": "VASP 6.6.1", "values": {"magnetic order": "antiferromagnetic"}}, {"method": "PBE, among collinear orders", "program": "our DFT code", "values": {"magnetic order": "antiferromagnetic"}, "vCPU_hours": 0.93, "longest_run": "Our DFT code, PBE relaxation (12 atoms, 128 k-points, spin-polarised, 6 steps): 76 s on 16 vCPUs (Intel Xeon)"}, {"method": "PBEsol, among collinear orders", "program": "our DFT code", "values": {"magnetic order": "antiferromagnetic"}, "vCPU_hours": 0.72, "longest_run": "Our DFT code, PBEsol single point with band energies (12 atoms, 200 k-points, bands at 86 k-points, spin-polarised): 34 s on 16 vCPUs (Intel Xeon)"}, {"method": "PBEsol, among collinear orders", "program": "VASP 6.6.1", "values": {"magnetic order": "antiferromagnetic"}}, {"method": "revPBE, among collinear orders", "program": "our DFT code", "caution": "Some of these results are doubtful; see the notes after them.", "values": {"magnetic order": "antiferromagnetic"}, "vCPU_hours": 0.71, "longest_run": "Our DFT code, revPBE relaxation (6 atoms, 72 k-points, spin-polarised, 19 steps): 2.0 min on 4 vCPUs (Intel Xeon)"}, {"method": "RPBE, among collinear orders", "program": "our DFT code", "values": {"magnetic order": "antiferromagnetic"}, "vCPU_hours": 0.72, "longest_run": "Our DFT code, RPBE relaxation (6 atoms, 72 k-points, spin-polarised, 13 steps): 53 s on 4 vCPUs (Intel Xeon)"}], "GGAs with dispersion forces": [{"method": "BEEF-vdW, among collinear orders", "program": "VASP 6.6.1", "values": {"magnetic order": "antiferromagnetic"}}, {"method": "optB86b-vdW, among collinear orders", "program": "VASP 6.6.1", "values": {"magnetic order": "antiferromagnetic"}}, {"method": "optB88-vdW, among collinear orders", "program": "VASP 6.6.1", "values": {"magnetic order": "antiferromagnetic"}}, {"method": "PBE+D3, among collinear orders", "program": "our DFT code", "caution": "Some of these results are doubtful; see the notes after them.", "values": {"magnetic order": "antiferromagnetic"}, "vCPU_hours": 0.78, "longest_run": "Our DFT code, PBE+D3 relaxation (12 atoms, 216 k-points, spin-polarised, 2 steps): 41 s on 16 vCPUs (Intel Xeon)"}, {"method": "rev-vdW-DF2, among collinear orders", "program": "VASP 6.6.1", "values": {"magnetic order": "antiferromagnetic"}}, {"method": "revPBE+D3, among collinear orders", "program": "our DFT code", "caution": "Some of these results are doubtful; see the notes after them.", "values": {"magnetic order": "antiferromagnetic"}, "vCPU_hours": 0.88, "longest_run": "Our DFT code, revPBE+D3 relaxation (6 atoms, 432 k-points, spin-polarised, 7 steps): 47 s on 16 vCPUs (Intel Xeon)"}, {"method": "rVV10, among collinear orders", "program": "VASP 6.6.1", "values": {"magnetic order": "antiferromagnetic"}}, {"method": "vdW-DF-cx, among collinear orders", "program": "VASP 6.6.1", "values": {"magnetic order": "antiferromagnetic"}}, {"method": "vdW-DF2, among collinear orders", "program": "VASP 6.6.1", "values": {"magnetic order": "antiferromagnetic"}}, {"method": "vdW-DF3-opt2, among collinear orders", "program": "VASP 6.6.1", "values": {"magnetic order": "antiferromagnetic"}}], "meta-GGAs": [{"method": "LAK, among collinear orders", "program": "VASP 6.6.1", "qualified_as": {"magnetic order": "undecided"}, "values": {"magnetic order": "ferromagnetic"}}, {"method": "MS2, among collinear orders", "program": "VASP 6.6.1", "values": {"magnetic order": "antiferromagnetic"}}, {"method": "revTPSS, among collinear orders", "program": "VASP 6.6.1", "caution": "Some of these results are doubtful; see the notes after them.", "values": {"magnetic order": "antiferromagnetic"}, "notes_on_the_results": {"notes": ["The order that is lowest in the list has no final run to set against this one, so the pattern of the opposed spins is in doubt."]}}, {"method": "r²SCAN+D3, among collinear orders", "program": "our DFT code", "caution": "Some of these results are doubtful; see the notes after them.", "values": {"magnetic order": "antiferromagnetic"}, "vCPU_hours": 1.2, "longest_run": "Our DFT code, r²SCAN+D3 relaxation (12 atoms, 216 k-points, spin-polarised, 6 steps): 86 s on 16 vCPUs (Intel Xeon)"}, {"method": "r²SCAN+D4, among collinear orders", "program": "our DFT code", "values": {"magnetic order": "antiferromagnetic"}, "vCPU_hours": 1.4, "longest_run": "Our DFT code, r²SCAN+D4 relaxation (12 atoms, 216 k-points, spin-polarised, 5 steps): 2.4 min on 16 vCPUs (Intel Xeon)"}, {"method": "r²SCAN+rVV10, among collinear orders", "program": "our DFT code", "values": {"magnetic order": "antiferromagnetic"}, "vCPU_hours": 1.5, "longest_run": "Our DFT code, r²SCAN+rVV10 relaxation (12 atoms, 216 k-points, spin-polarised, 6 steps): 1.9 min on 16 vCPUs (Intel Xeon)"}, {"method": "r²SCAN, among collinear orders", "program": "our DFT code", "values": {"magnetic order": "antiferromagnetic"}, "vCPU_hours": 1.1, "longest_run": "Our DFT code, r²SCAN relaxation (6 atoms, 72 k-points, spin-polarised, 12 steps): 1.9 min on 4 vCPUs (Intel Xeon)"}, {"method": "r²SCAN, among collinear orders", "program": "VASP 6.6.1", "values": {"magnetic order": "antiferromagnetic"}}, {"method": "r²SCAN, among collinear orders", "program": "ABINIT 10.8.3", "values": {"magnetic order": "antiferromagnetic"}}, {"method": "SCAN, among collinear orders", "program": "VASP 6.6.1", "values": {"magnetic order": "antiferromagnetic"}}], "functionals with a Hubbard U": [{"method": "PBE+U, among collinear orders", "program": "our DFT code", "qualified_as": {"magnetic order": "undecided"}, "values": {"magnetic order": "ferromagnetic"}, "vCPU_hours": 0.18, "longest_run": "Our DFT code, PBE+U relaxation (3 atoms, 108 k-points, spin-polarised, 9 steps): 22 s on 4 vCPUs (Intel Xeon)"}, {"method": "r²SCAN+U+rVV10, among collinear orders", "program": "our DFT code", "values": {"magnetic order": "antiferromagnetic"}, "vCPU_hours": 0.61, "longest_run": "Our DFT code, r²SCAN+U+rVV10 relaxation (3 atoms, 108 k-points, spin-polarised, 10 steps): 45 s on 4 vCPUs (Intel Xeon)"}], "hybrid functionals": [{"method": "B3LYP, among a few collinear orders from r²SCAN's search", "program": "our DFT code", "qualified_as": {"magnetic order": "undecided"}, "caution": "Some of these results are doubtful; see the notes after them.", "values": {"magnetic order": "antiferromagnetic"}, "vCPU_hours": 28, "longest_run": "Our DFT code, B3LYP relaxation (12 atoms, 36 k-points, spin-polarised, 21 steps): 79 min on 16 vCPUs (Intel Xeon)", "notes_on_the_results": {"notes": ["Its relaxation moved far from the starting structure, so its bonding may differ from the real crystal's."]}}, {"method": "HSE06+D3, among a few collinear orders from r²SCAN's search", "program": "our DFT code", "caution": "Some of these results are doubtful; see the notes after them.", "values": {"magnetic order": "antiferromagnetic"}, "vCPU_hours": 6.2, "longest_run": "Our DFT code, HSE06+D3 relaxation (12 atoms, 36 k-points, spin-polarised, 6 steps): 8.8 min on 16 vCPUs (AMD EPYC)"}, {"method": "HSE06, among a few collinear orders from r²SCAN's search", "program": "our DFT code", "qualified_as": {"magnetic order": "undecided"}, "values": {"magnetic order": "antiferromagnetic"}, "vCPU_hours": 8.8, "longest_run": "Our DFT code, HSE06 relaxation (12 atoms, 36 k-points, spin-polarised, 9 steps): 15 min on 16 vCPUs (AMD EPYC)"}, {"method": "HSEsol, among a few collinear orders from r²SCAN's search", "program": "our DFT code", "values": {"magnetic order": "antiferromagnetic"}, "vCPU_hours": 7.1, "longest_run": "Our DFT code, HSEsol relaxation (12 atoms, 36 k-points, spin-polarised, 8 steps): 12 min on 16 vCPUs (AMD EPYC)"}, {"method": "PBE0, among a few collinear orders from r²SCAN's search", "program": "our DFT code", "qualified_as": {"magnetic order": "undecided"}, "values": {"magnetic order": "antiferromagnetic"}, "vCPU_hours": 8.9, "longest_run": "Our DFT code, PBE0 relaxation (12 atoms, 36 k-points, spin-polarised, 9 steps): 18 min on 16 vCPUs (AMD EPYC)"}, {"method": "r²SCAN0, among a few collinear orders from r²SCAN's search", "program": "our DFT code", "qualified_as": {"magnetic order": "its energy against the other sort of order wasn't established"}, "values": {"magnetic order": "ferromagnetic"}, "vCPU_hours": 6.0, "longest_run": "Our DFT code, r²SCAN0 relaxation (12 atoms, 36 k-points, spin-polarised, 5 steps): 9.6 min on 16 vCPUs (AMD EPYC)"}, {"method": "r²SCANh, among a few collinear orders from r²SCAN's search", "program": "our DFT code", "qualified_as": {"magnetic order": "undecided"}, "values": {"magnetic order": "ferromagnetic"}, "vCPU_hours": 4.9, "longest_run": "Our DFT code, r²SCANh relaxation (12 atoms, 36 k-points, spin-polarised, 4 steps): 7.0 min on 16 vCPUs (AMD EPYC)"}]}, "without_a_value": [{"methods": ["r²SCAN-L in VASP"], "why": "Our set-up doesn't run it."}, {"methods": ["OFR2 in VASP"], "why": "Our set-up doesn't run it."}], "notes_on_the_results": {"notes_on_several_methods": [{"methods": ["AM05, among collinear orders", "BLYP, among collinear orders", "revPBE, among collinear orders", "B3LYP, among a few collinear orders from r²SCAN's search"], "note": "Its layers, chains or molecules are all but unbound in this functional, so its volume probably depends on where the relaxation stopped."}, {"methods": ["PBE+D3, among collinear orders", "revPBE+D3, among collinear orders", "r²SCAN+D3, among collinear orders", "HSE06+D3, among a few collinear orders from r²SCAN's search"], "note": "D3's coefficients change steeply with this crystal's size, which may have given it a false cell, energy, modulus or magnetic order."}]}}